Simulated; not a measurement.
{"formula": "Ca", "space_group": "Fm-3m", "property": "cell", "units": {"volume": "Å³ per atom", "a": "Å"}, "notes": ["The measured volume is a single paper's, mostly at room temperature, and other papers' can differ from it by 1 or 2%.", "A calculated cell leaves out zero-point and thermal expansion, unless its method names them.", "The starting structure is a measured one from the Crystallography Open Database, with 1 atom in the primitive cell.", "Each ground state has the lowest of a few collinear magnetic orders, which needn't be the real crystal's.", "A method without structure_from relaxed the crystal itself. Its time sums all of its runs on this crystal, with any search of magnetic orders. A method with structure_from starts from that ground state, whose runs its time leaves out, and so does one with relaxed_again_from, which then relaxes the crystal by its own method. Runs on elements and free atoms, which many crystals share, are mostly left out too. Machines differ, so like runs' times can differ severalfold. K-points are counted before symmetry."], "measured": [{"quantity": "volume", "value": 43.62, "conditions": "at 299 K", "source": "Bernstein and Smith, Acta Crystallographica, 1959; COD 9011033"}, {"quantity": "a", "value": 5.588, "conditions": "at 299 K", "source": "Bernstein and Smith, Acta Crystallographica, 1959; COD 9011033"}], "calculated": {"the local density approximation": [{"method": "LDA", "program": "our DFT code", "values": {"volume": 37.99, "a": 5.336}, "minus_measured": {"volume": -5.63, "a": -0.252}, "volume_above_measured_percent": -12.9, "magnetic_order": "none", "vCPU_hours": 0.016, "longest_run": "Our DFT code, LDA relaxation (1 atom, 13×13×13 k-mesh, spin-polarised, 5 steps): 5 s on 4 vCPUs (AMD EPYC)"}], "GGAs": [{"method": "AM05", "program": "VASP 6.6.1", "values": {"volume": 41.25, "a": 5.485}, "minus_measured": {"volume": -2.37, "a": -0.103}, "volume_above_measured_percent": -5.4, "magnetic_order": "none"}, {"method": "BLYP", "program": "our DFT code", "values": {"volume": 42.48, "a": 5.539}, "minus_measured": {"volume": -1.14, "a": -0.049}, "volume_above_measured_percent": -2.6, "magnetic_order": "none", "vCPU_hours": 0.0067, "longest_run": "Our DFT code, BLYP relaxation (1 atom, 13×13×13 k-mesh, 4 steps): 2 s on 4 vCPUs (AMD EPYC)"}, {"method": "PBE", "program": "our DFT code", "values": {"volume": 42.18, "a": 5.526}, "minus_measured": {"volume": -1.44, "a": -0.062}, "volume_above_measured_percent": -3.3, "magnetic_order": "none", "vCPU_hours": 0.027, "longest_run": "Our DFT code, PBE relaxation (1 atom, 13×13×13 k-mesh, spin-polarised, 5 steps): 10 s on 4 vCPUs (Intel Xeon)"}, {"method": "PBEsol", "program": "our DFT code", "values": {"volume": 40.58, "a": 5.455}, "minus_measured": {"volume": -3.04, "a": -0.133}, "volume_above_measured_percent": -7.0, "magnetic_order": "none", "vCPU_hours": 0.018, "longest_run": "Our DFT code, PBEsol relaxation (1 atom, 13×13×13 k-mesh, spin-polarised, 5 steps): 6 s on 4 vCPUs (AMD EPYC)"}, {"method": "revPBE", "program": "our DFT code", "values": {"volume": 43.93, "a": 5.601}, "minus_measured": {"volume": 0.31, "a": 0.013}, "volume_above_measured_percent": 0.7, "magnetic_order": "none", "vCPU_hours": 0.017, "longest_run": "Our DFT code, revPBE relaxation (1 atom, 13×13×13 k-mesh, spin-polarised, 4 steps): 5 s on 4 vCPUs (AMD EPYC)"}, {"method": "RPBE", "program": "our DFT code", "values": {"volume": 44.43, "a": 5.622}, "minus_measured": {"volume": 0.81, "a": 0.034}, "volume_above_measured_percent": 1.8, "magnetic_order": "none", "vCPU_hours": 0.019, "longest_run": "Our DFT code, RPBE relaxation (1 atom, 13×13×13 k-mesh, spin-polarised, 5 steps): 6 s on 4 vCPUs (AMD EPYC)"}, {"method": "PBEsol, at 300 K with vibrations, on the crystal relaxed again in that", "program": "Our DFT code; the learned potential PET-OMAD; the learned potential PET-MAD; the learned potential PET-OMat", "relaxed_again_from": "r²SCAN", "calculation": "quasi-harmonic phonons", "notes": ["Learned potentials only chose its wavevectors and screened its stability."], "values": {"volume": 41.37}, "details": {"volume": "and 40.58 without them"}, "minus_measured": {"volume": -2.25}, "vCPU_hours": 0.17, "longest_run": "Our DFT code, PBEsol single point (6 atoms, 126 k-points): 10 s on 4 vCPUs (AMD EPYC)"}], "GGAs with dispersion forces": [{"method": "BEEF-vdW", "program": "VASP 6.6.1", "values": {"volume": 43.04, "a": 5.563}, "minus_measured": {"volume": -0.58, "a": -0.025}, "volume_above_measured_percent": -1.3, "magnetic_order": "none"}, {"method": "optB86b-vdW", "program": "VASP 6.6.1", "values": {"volume": 40.57, "a": 5.454}, "minus_measured": {"volume": -3.05, "a": -0.134}, "volume_above_measured_percent": -7.0, "magnetic_order": "none"}, {"method": "optB88-vdW", "program": "VASP 6.6.1", "values": {"volume": 40.27, "a": 5.441}, "minus_measured": {"volume": -3.35, "a": -0.147}, "volume_above_measured_percent": -7.7, "magnetic_order": "none"}, {"method": "PBE+D3", "program": "our DFT code", "values": {"volume": 40.13, "a": 5.435}, "minus_measured": {"volume": -3.49, "a": -0.153}, "volume_above_measured_percent": -8.0, "magnetic_order": "none", "vCPU_hours": 0.03, "longest_run": "Our DFT code, PBE+D3 relaxation (1 atom, 13×13×13 k-mesh, spin-polarised, 5 steps): 11 s on 4 vCPUs (Intel Xeon)"}, {"method": "rev-vdW-DF2", "program": "VASP 6.6.1", "values": {"volume": 40.61, "a": 5.456}, "minus_measured": {"volume": -3.01, "a": -0.132}, "volume_above_measured_percent": -6.9, "magnetic_order": "none"}, {"method": "revPBE+D3", "program": "our DFT code", "values": {"volume": 40.21, "a": 5.438}, "minus_measured": {"volume": -3.41, "a": -0.15}, "volume_above_measured_percent": -7.8, "magnetic_order": "none", "vCPU_hours": 0.019, "longest_run": "Our DFT code, revPBE+D3 relaxation (1 atom, 13×13×13 k-mesh, spin-polarised, 5 steps): 6 s on 4 vCPUs (AMD EPYC)"}, {"method": "rVV10", "program": "VASP 6.6.1", "values": {"volume": 40.54, "a": 5.453}, "minus_measured": {"volume": -3.08, "a": -0.135}, "volume_above_measured_percent": -7.1, "magnetic_order": "none"}, {"method": "vdW-DF-cx", "program": "VASP 6.6.1", "values": {"volume": 40.85, "a": 5.467}, "minus_measured": {"volume": -2.77, "a": -0.121}, "volume_above_measured_percent": -6.4, "magnetic_order": "none"}, {"method": "vdW-DF2", "program": "VASP 6.6.1", "values": {"volume": 41.24, "a": 5.484}, "minus_measured": {"volume": -2.38, "a": -0.104}, "volume_above_measured_percent": -5.5, "magnetic_order": "none"}, {"method": "vdW-DF3-opt2", "program": "VASP 6.6.1", "values": {"volume": 40.25, "a": 5.44}, "minus_measured": {"volume": -3.37, "a": -0.148}, "volume_above_measured_percent": -7.7, "magnetic_order": "none"}], "meta-GGAs": [{"method": "LAK", "program": "VASP 6.6.1", "values": {"volume": 43.06, "a": 5.564}, "minus_measured": {"volume": -0.56, "a": -0.024}, "volume_above_measured_percent": -1.3, "magnetic_order": "none"}, {"method": "MS2", "program": "VASP 6.6.1", "notes": ["In our tests on magnetic metals, MS2's runs in VASP on one structure settled in states up to 0.17 eV per atom apart."], "values": {"volume": 42.26, "a": 5.529}, "minus_measured": {"volume": -1.36, "a": -0.059}, "volume_above_measured_percent": -3.1, "magnetic_order": "ferromagnetic, undecided"}, {"method": "OFR2", "program": "VASP 6.6.1", "values": {"volume": 41.62, "a": 5.501}, "minus_measured": {"volume": -2.0, "a": -0.087}, "volume_above_measured_percent": -4.6, "magnetic_order": "none"}, {"method": "revTPSS", "program": "VASP 6.6.1", "values": {"volume": 41.98, "a": 5.517}, "minus_measured": {"volume": -1.64, "a": -0.071}, "volume_above_measured_percent": -3.8, "magnetic_order": "none"}, {"method": "r²SCAN", "program": "our DFT code", "values": {"volume": 43.15, "a": 5.568}, "minus_measured": {"volume": -0.47, "a": -0.02}, "volume_above_measured_percent": -1.1, "magnetic_order": "none", "vCPU_hours": 0.018, "longest_run": "Our DFT code, r²SCAN relaxation (1 atom, 13×13×13 k-mesh, spin-polarised, 2 steps): 5 s on 4 vCPUs (AMD EPYC)"}, {"method": "r²SCAN", "program": "VASP 6.6.1", "values": {"volume": 43.06, "a": 5.564}, "minus_measured": {"volume": -0.56, "a": -0.024}, "volume_above_measured_percent": -1.3, "magnetic_order": "none"}, {"method": "r²SCAN+D3", "program": "our DFT code", "values": {"volume": 42.18, "a": 5.526}, "minus_measured": {"volume": -1.44, "a": -0.062}, "volume_above_measured_percent": -3.3, "magnetic_order": "none", "vCPU_hours": 0.03, "longest_run": "Our DFT code, r²SCAN+D3 relaxation (1 atom, 13×13×13 k-mesh, spin-polarised, 5 steps): 10 s on 4 vCPUs (AMD EPYC)"}, {"method": "r²SCAN+D4", "program": "our DFT code", "values": {"volume": 42.67, "a": 5.547}, "minus_measured": {"volume": -0.95, "a": -0.041}, "volume_above_measured_percent": -2.2, "magnetic_order": "none", "vCPU_hours": 0.028, "longest_run": "Our DFT code, r²SCAN+D4 relaxation (1 atom, 13×13×13 k-mesh, spin-polarised, 4 steps): 10 s on 4 vCPUs (AMD EPYC)"}, {"method": "r²SCAN+rVV10", "program": "our DFT code", "values": {"volume": 42.66, "a": 5.547}, "minus_measured": {"volume": -0.96, "a": -0.041}, "volume_above_measured_percent": -2.2, "magnetic_order": "none", "vCPU_hours": 0.04, "longest_run": "Our DFT code, r²SCAN+rVV10 relaxation (1 atom, 13×13×13 k-mesh, spin-polarised, 4 steps): 13 s on 4 vCPUs (AMD EPYC)"}, {"method": "r²SCAN, at 300 K with vibrations", "program": "Our DFT code; the learned potential PET-OMAD; the learned potential PET-MAD; the learned potential PET-OMat", "structure_from": "r²SCAN", "calculation": "quasi-harmonic phonons", "notes": ["Learned potentials only chose its wavevectors and screened its stability."], "values": {"volume": 43.93}, "details": {"volume": "and 43.15 without them"}, "minus_measured": {"volume": 0.31}, "vCPU_hours": 0.34, "longest_run": "Our DFT code, r²SCAN single point (6 atoms, 126 k-points): 27 s on 4 vCPUs (AMD EPYC)"}], "hybrid functionals": [{"method": "B3LYP", "program": "our DFT code", "values": {"volume": 43.43, "a": 5.58}, "minus_measured": {"volume": -0.19, "a": -0.008}, "volume_above_measured_percent": -0.5, "magnetic_order": "none", "vCPU_hours": 0.47, "longest_run": "Our DFT code, B3LYP relaxation (1 atom, 1,024 k-points, 4 steps): 1.7 min on 16 vCPUs (Intel Xeon)"}, {"method": "HSE06", "program": "our DFT code", "values": {"volume": 43.78, "a": 5.595}, "minus_measured": {"volume": 0.16, "a": 0.007}, "volume_above_measured_percent": 0.4, "magnetic_order": "none", "vCPU_hours": 0.17, "longest_run": "Our DFT code, HSE06 relaxation (1 atom, 1,024 k-points, 4 steps): 34 s on 16 vCPUs (AMD EPYC)"}, {"method": "HSE06+D3", "program": "our DFT code", "values": {"volume": 40.92, "a": 5.47}, "minus_measured": {"volume": -2.7, "a": -0.118}, "volume_above_measured_percent": -6.2, "magnetic_order": "none", "vCPU_hours": 0.24, "longest_run": "Our DFT code, HSE06+D3 relaxation (1 atom, 1,024 k-points, 4 steps): 45 s on 16 vCPUs (Intel Xeon)"}, {"method": "HSEsol", "program": "our DFT code", "values": {"volume": 42.55, "a": 5.542}, "minus_measured": {"volume": -1.07, "a": -0.046}, "volume_above_measured_percent": -2.5, "magnetic_order": "none", "vCPU_hours": 0.32, "longest_run": "Our DFT code, HSEsol relaxation (1 atom, 1,024 k-points, 4 steps): 67 s on 16 vCPUs (AMD EPYC)"}, {"method": "PBE0", "program": "our DFT code", "values": {"volume": 43.69, "a": 5.591}, "minus_measured": {"volume": 0.07, "a": 0.003}, "volume_above_measured_percent": 0.2, "magnetic_order": "none", "vCPU_hours": 0.15, "longest_run": "Our DFT code, PBE0 relaxation (1 atom, 1,024 k-points, 4 steps): 30 s on 16 vCPUs (AMD EPYC)"}, {"method": "r²SCAN0", "program": "our DFT code", "values": {"volume": 44.37, "a": 5.62}, "minus_measured": {"volume": 0.75, "a": 0.032}, "volume_above_measured_percent": 1.7, "magnetic_order": "none", "vCPU_hours": 0.21, "longest_run": "Our DFT code, r²SCAN0 relaxation (1 atom, 1,024 k-points, 4 steps): 42 s on 16 vCPUs (AMD EPYC)"}, {"method": "r²SCANh", "program": "our DFT code", "values": {"volume": 43.64, "a": 5.589}, "minus_measured": {"volume": 0.02, "a": 0.001}, "volume_above_measured_percent": 0.0, "magnetic_order": "none", "vCPU_hours": 0.29, "longest_run": "Our DFT code, r²SCANh relaxation (1 atom, 1,024 k-points, 4 steps): 62 s on 16 vCPUs (AMD EPYC)"}]}, "without_a_value": [{"methods": ["SCAN in VASP"], "why": "It gave no result. The electrons did not reach self-consistency."}, {"methods": ["AFQMC on the volume, on r²SCAN in our DFT code"], "why": "Our set-up doesn't run it: As it's set up here, AFQMC walks closed shells at one k-point, so it takes only an insulator without moments, and this crystal isn't one."}]}